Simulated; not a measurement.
{"formula": "CrF2", "space_group": "P2_1/c", "property": "formation and cohesive energy", "units": {"formation energy": "eV per atom", "cohesive energy": "eV per atom"}, "notes": ["A measured enthalpy of formation is usually for about 298 K, and from the elements in their standard states. It includes zero-point motion and the heat that the compound and its elements take up from 0 K, which a calculated formation energy leaves out.", "The measured volume is a single paper's, mostly at room temperature, and other papers' can differ from it by 1 or 2%.", "The starting structure is a measured one from the Crystallography Open Database, with 6 atoms in the primitive cell.", "The ground states with a U are in r²SCAN+U (U = 1 eV on Cr) and PBE+U (U = 2.8 eV on Cr).", "Each ground state has the lowest of a few collinear magnetic orders, which needn't be the real crystal's.", "A method without structure_from relaxed the crystal itself. Its time sums all of its runs on this crystal, with any search of magnetic orders. A method with structure_from starts from that ground state, whose runs its time leaves out, and so does one with relaxed_again_from, which then relaxes the crystal by its own method. Runs on elements and free atoms, which many crystals share, are mostly left out too. Machines differ, so like runs' times can differ severalfold. K-points are counted before symmetry."], "caution": "Some of these results are doubtful; see the notes after them.", "measured": [{"quantity": "enthalpy of formation", "value": -2.697, "conditions": "at 298 K, from gas-phase and heterogeneous equilibria, taken here to be of the form with space group P2_1/c", "source": "assessed by Nikitin et al., Russian Journal of Inorganic Chemistry, 2021"}, {"quantity": "cohesive energy", "value": 4.62, "conditions": "as an enthalpy, which we made from the first enthalpy of formation above and the elements' measured enthalpies of atomisation at 298 K", "source": "for the elements, McBride et al., NASA Glenn Coefficients for Calculating Thermodynamic Properties of Individual Species, 2002; Cox et al., CODATA Key Values for Thermodynamics, 1989", "remark": "Vibrations, and the free atoms' spin–orbit coupling, usually put such a value below the cohesive energy that is calculated without them, most of all with light or with heavy elements."}], "calculated": {"learned potentials": [{"method": "PET-OMATPES (a learned potential that was trained on r²SCAN), at its own relaxed structure and not DFT's", "program": "UPET 0.3.1; MACE 0.3.16; ASE 3.30", "values": {"formation energy": -2.78}, "minus_measured": {"formation energy": -0.083}, "vCPU_hours": 0.26, "longest_run": "The learned potentials MACE-MPA-0, PET-MAD, PET-OMat and PET-OMATPES, relaxation in each (14 atoms): 36 s on 4 vCPUs (AMD EPYC)"}], "the local density approximation": [{"method": "LDA", "program": "our DFT code", "notes": ["Its PAW files were made for PBE, and in tests two programs' LDA formation energies typically differed by 0.01 eV per atom, and by 0.02 in oxides."], "values": {"formation energy": -2.184}, "minus_measured": {"formation energy": 0.513}, "volume_above_measured_percent": -6.6, "magnetic_order": "antiferromagnetic", "vCPU_hours": 0.37, "longest_run": "Our DFT code, LDA single point (12 atoms, 90 k-points, spin-polarised, light settings): 17 s on 4 vCPUs (Intel Xeon)"}], "GGAs": [{"method": "BLYP", "program": "our DFT code", "values": {"formation energy": -2.418}, "minus_measured": {"formation energy": 0.279}, "volume_above_measured_percent": 12.2, "magnetic_order": "antiferromagnetic", "vCPU_hours": 0.28, "longest_run": "Our DFT code, BLYP relaxation (6 atoms, 210 k-points, spin-polarised, 9 steps): 19 s on 4 vCPUs (Intel Xeon)"}, {"method": "PBE", "program": "VASP 6.6.1", "values": {"formation energy": -2.216}, "minus_measured": {"formation energy": 0.481}, "volume_above_measured_percent": 7.8, "magnetic_order": "antiferromagnetic"}, {"method": "PBE", "program": "our DFT code", "values": {"formation energy": -2.212}, "minus_measured": {"formation energy": 0.485}, "volume_above_measured_percent": 7.6, "magnetic_order": "antiferromagnetic", "vCPU_hours": 0.33, "longest_run": "Our DFT code, PBE relaxation (6 atoms, 120 k-points, spin-polarised, 7 steps): 23 s on 4 vCPUs (Intel Xeon)"}, {"method": "PBEsol", "program": "our DFT code", "values": {"formation energy": -2.115}, "minus_measured": {"formation energy": 0.582}, "volume_above_measured_percent": 0.4, "magnetic_order": "antiferromagnetic", "vCPU_hours": 0.37, "longest_run": "Our DFT code, PBEsol single point (12 atoms, 80 k-points, spin-polarised, light settings): 23 s on 4 vCPUs (Intel Xeon)"}, {"method": "PBEsol", "program": "VASP 6.6.1", "values": {"formation energy": -2.119}, "minus_measured": {"formation energy": 0.578}, "volume_above_measured_percent": 0.4, "magnetic_order": "antiferromagnetic"}, {"method": "revPBE", "program": "our DFT code", "values": {"formation energy": -2.18}, "minus_measured": {"formation energy": 0.517}, "volume_above_measured_percent": 18.6, "magnetic_order": "antiferromagnetic", "vCPU_hours": 0.3, "longest_run": "Our DFT code, revPBE relaxation (6 atoms, 210 k-points, spin-polarised, 10 steps): 21 s on 4 vCPUs (Intel Xeon)"}, {"method": "RPBE", "program": "our DFT code", "values": {"formation energy": -2.213}, "minus_measured": {"formation energy": 0.484}, "volume_above_measured_percent": 21.2, "magnetic_order": "antiferromagnetic", "vCPU_hours": 0.36, "longest_run": "Our DFT code, RPBE relaxation (6 atoms, 210 k-points, spin-polarised, 10 steps): 20 s on 4 vCPUs (AMD EPYC)"}], "GGAs with dispersion forces": [{"method": "BEEF-vdW", "program": "VASP 6.6.1", "values": {"formation energy": -2.452}, "minus_measured": {"formation energy": 0.245}, "volume_above_measured_percent": 9.5, "magnetic_order": "ferromagnetic, undecided"}, {"method": "optB86b-vdW", "program": "VASP 6.6.1", "values": {"formation energy": -2.299}, "minus_measured": {"formation energy": 0.398}, "volume_above_measured_percent": 1.6, "magnetic_order": "ferromagnetic, undecided"}, {"method": "optB88-vdW", "program": "VASP 6.6.1", "values": {"formation energy": -2.41}, "minus_measured": {"formation energy": 0.287}, "volume_above_measured_percent": 2.0, "magnetic_order": "antiferromagnetic"}, {"method": "PBE+D3", "program": "our DFT code", "caution": "Some of these results are doubtful; see the notes after them.", "values": {"formation energy": -2.211}, "minus_measured": {"formation energy": 0.486}, "volume_above_measured_percent": 2.2, "magnetic_order": "antiferromagnetic", "vCPU_hours": 0.38, "longest_run": "Our DFT code, PBE+D3 relaxation (6 atoms, 210 k-points, spin-polarised, 9 steps): 19 s on 4 vCPUs (Intel Xeon)"}, {"method": "rev-vdW-DF2", "program": "VASP 6.6.1", "values": {"formation energy": -2.285}, "minus_measured": {"formation energy": 0.412}, "volume_above_measured_percent": 2.2, "magnetic_order": "antiferromagnetic"}, {"method": "revPBE+D3", "program": "our DFT code", "caution": "Some of these results are doubtful; see the notes after them.", "values": {"formation energy": -2.173}, "minus_measured": {"formation energy": 0.524}, "volume_above_measured_percent": 3.2, "magnetic_order": "antiferromagnetic", "vCPU_hours": 0.32, "longest_run": "Our DFT code, revPBE+D3 relaxation (6 atoms, 120 k-points, spin-polarised, 8 steps): 25 s on 4 vCPUs (Intel Xeon)"}, {"method": "rVV10", "program": "VASP 6.6.1", "values": {"formation energy": -2.333}, "minus_measured": {"formation energy": 0.364}, "volume_above_measured_percent": 2.7, "magnetic_order": "antiferromagnetic"}, {"method": "vdW-DF-cx", "program": "VASP 6.6.1", "values": {"formation energy": -2.217}, "minus_measured": {"formation energy": 0.48}, "volume_above_measured_percent": 1.9, "magnetic_order": "ferromagnetic"}, {"method": "vdW-DF2", "program": "VASP 6.6.1", "values": {"formation energy": -2.599}, "minus_measured": {"formation energy": 0.098}, "volume_above_measured_percent": 8.6, "magnetic_order": "antiferromagnetic"}, {"method": "vdW-DF3-opt2", "program": "VASP 6.6.1", "values": {"formation energy": -2.298}, "minus_measured": {"formation energy": 0.399}, "volume_above_measured_percent": 1.1, "magnetic_order": "antiferromagnetic, undecided"}, {"method": "BEEF-vdW, with its ensemble's spread", "program": "VASP 6.6.1", "relaxed_again_from": "r²SCAN+U", "magnetic_order_of_its_ground_state": "ferromagnetic", "uncertainty_of_the_calculation": {"formation energy": 0.31}, "values": {"formation energy": -2.452}, "minus_measured": {"formation energy": 0.245}}], "meta-GGAs": [{"method": "LAK", "program": "VASP 6.6.1", "values": {"formation energy": -2.934}, "minus_measured": {"formation energy": -0.237}, "volume_above_measured_percent": 1.8, "magnetic_order": "ferromagnetic"}, {"method": "MS2", "program": "VASP 6.6.1", "values": {"formation energy": -2.349}, "minus_measured": {"formation energy": 0.348}, "volume_above_measured_percent": 2.1, "magnetic_order": "antiferromagnetic"}, {"method": "OFR2", "program": "VASP 6.6.1", "notes": ["In our tests this functional took one or more elements, which it isn't run on, to energies that seem too low by over 0.1 eV per atom. A compound could do the same."], "values": {"formation energy": -2.254}, "minus_measured": {"formation energy": 0.443}, "volume_above_measured_percent": -0.2, "magnetic_order": "antiferromagnetic"}, {"method": "revTPSS", "program": "VASP 6.6.1", "notes": ["In our tests this functional took one or more elements, which it isn't run on, to energies that seem too low by over 0.1 eV per atom. A compound could do the same."], "values": {"formation energy": -2.155}, "minus_measured": {"formation energy": 0.542}, "volume_above_measured_percent": 3.0, "magnetic_order": "ferromagnetic, undecided"}, {"method": "r²SCAN", "program": "our DFT code", "values": {"formation energy": -2.702, "cohesive energy": 4.45}, "minus_measured": {"formation energy": -0.005, "cohesive energy": -0.17}, "volume_above_measured_percent": 0.5, "magnetic_order": "ferromagnetic", "vCPU_hours": 0.48, "longest_run": "Our DFT code, r²SCAN single point (12 atoms, 48 k-points, spin-polarised, light settings): 23 s on 4 vCPUs (Intel Xeon)"}, {"method": "r²SCAN", "program": "VASP 6.6.1", "values": {"formation energy": -2.72, "cohesive energy": 4.43}, "minus_measured": {"formation energy": -0.023, "cohesive energy": -0.19}, "volume_above_measured_percent": 0.5, "magnetic_order": "ferromagnetic, undecided"}, {"method": "r²SCAN", "program": "ABINIT 10.8.3", "notes": ["With this program's PAW files, the formation energies of some oxides, nitrides and fluorides lay 0.04 to 0.07 eV per atom from another program's in tests."], "values": {"formation energy": -2.715}, "minus_measured": {"formation energy": -0.018}, "volume_above_measured_percent": 0.6, "magnetic_order": "ferromagnetic, undecided"}, {"method": "r²SCAN+D3", "program": "our DFT code", "caution": "Some of these results are doubtful; see the notes after them.", "values": {"formation energy": -2.714}, "minus_measured": {"formation energy": -0.017}, "volume_above_measured_percent": -1.1, "magnetic_order": "ferromagnetic", "vCPU_hours": 0.43, "longest_run": "Our DFT code, r²SCAN+D3 relaxation (6 atoms, 112 k-points, spin-polarised, 10 steps): 23 s on 4 vCPUs (Intel Xeon)"}, {"method": "r²SCAN+D4", "program": "our DFT code", "values": {"formation energy": -2.729}, "minus_measured": {"formation energy": -0.032}, "volume_above_measured_percent": -0.7, "magnetic_order": "ferromagnetic", "vCPU_hours": 0.4, "longest_run": "Our DFT code, r²SCAN+D4 relaxation (6 atoms, 112 k-points, spin-polarised, 9 steps): 18 s on 4 vCPUs (Intel Xeon)"}, {"method": "r²SCAN+rVV10", "program": "our DFT code", "values": {"formation energy": -2.711, "cohesive energy": 4.55}, "minus_measured": {"formation energy": -0.014, "cohesive energy": -0.07}, "volume_above_measured_percent": -1.4, "magnetic_order": "ferromagnetic", "vCPU_hours": 0.48, "longest_run": "Our DFT code, r²SCAN+rVV10 relaxation (12 atoms, 252 k-points, spin-polarised, 6 steps): 20 s on 16 vCPUs (Intel Xeon)"}, {"method": "SCAN", "program": "VASP 6.6.1", "values": {"formation energy": -2.71}, "minus_measured": {"formation energy": -0.013}, "volume_above_measured_percent": -0.1, "magnetic_order": "antiferromagnetic, undecided"}], "functionals with a Hubbard U": [{"method": "PBE+U", "program": "our DFT code", "is_fitted_to_such_measurements": true, "notes": ["The reference energies of O₂, F₂, Cl₂ and each metal with a U, and most values of U, were fitted to measured formation enthalpies, which may have included this crystal's."], "values": {"formation energy": -2.853}, "minus_measured": {"formation energy": -0.156}, "volume_above_measured_percent": 7.2, "magnetic_order": "antiferromagnetic", "vCPU_hours": 0.29, "longest_run": "Our DFT code, PBE+U relaxation (6 atoms, 112 k-points, spin-polarised, 8 steps): 14 s on 4 vCPUs (Intel Xeon)"}, {"method": "r²SCAN+U", "program": "our DFT code", "is_fitted_to_such_measurements": true, "notes": ["The reference energies of O₂, F₂, Cl₂ and each metal with a U, and most values of U, were fitted to measured formation enthalpies, which may have included this crystal's."], "values": {"formation energy": -2.692}, "minus_measured": {"formation energy": 0.005}, "volume_above_measured_percent": 0.8, "magnetic_order": "ferromagnetic", "vCPU_hours": 0.54, "longest_run": "Our DFT code, r²SCAN+U relaxation (6 atoms, 112 k-points, spin-polarised, 9 steps): 20 s on 4 vCPUs (Intel Xeon)"}], "hybrid functionals": [{"method": "B3LYP", "program": "our DFT code", "values": {"formation energy": -2.931}, "minus_measured": {"formation energy": -0.234}, "volume_above_measured_percent": 6.0, "magnetic_order": "antiferromagnetic", "vCPU_hours": 2.3, "longest_run": "Our DFT code, B3LYP relaxation (6 atoms, 72 k-points, spin-polarised, 9 steps): 2.0 min on 16 vCPUs (Intel Xeon)"}, {"method": "HSE06", "program": "our DFT code", "values": {"formation energy": -2.8}, "minus_measured": {"formation energy": -0.103}, "volume_above_measured_percent": 3.3, "magnetic_order": "antiferromagnetic", "vCPU_hours": 1.9, "longest_run": "Our DFT code, HSE06 single point (12 atoms, 36 k-points, spin-polarised): 93 s on 16 vCPUs (Intel Xeon)"}, {"method": "HSE06+D3", "program": "our DFT code", "caution": "Some of these results are doubtful; see the notes after them.", "values": {"formation energy": -2.816}, "minus_measured": {"formation energy": -0.119}, "volume_above_measured_percent": -0.8, "magnetic_order": "antiferromagnetic", "vCPU_hours": 3.1, "longest_run": "Our DFT code, HSE06+D3 single point (12 atoms, 36 k-points, spin-polarised): 5.2 min on 16 vCPUs (AMD EPYC)"}, {"method": "HSEsol", "program": "our DFT code", "values": {"formation energy": -2.782}, "minus_measured": {"formation energy": -0.085}, "volume_above_measured_percent": -1.2, "magnetic_order": "antiferromagnetic", "vCPU_hours": 8.6, "longest_run": "Our DFT code, HSEsol relaxation (12 atoms, 36 k-points, spin-polarised, 8 steps): 21 min on 16 vCPUs (Intel Xeon)"}, {"method": "PBE0", "program": "our DFT code", "values": {"formation energy": -2.808}, "minus_measured": {"formation energy": -0.111}, "volume_above_measured_percent": 3.0, "magnetic_order": "antiferromagnetic", "vCPU_hours": 1.9, "longest_run": "Our DFT code, PBE0 single point (12 atoms, 36 k-points, spin-polarised): 63 s on 16 vCPUs (AMD EPYC)"}, {"method": "r²SCAN0", "program": "our DFT code", "values": {"formation energy": -3.082}, "minus_measured": {"formation energy": -0.385}, "volume_above_measured_percent": -0.8, "magnetic_order": "antiferromagnetic", "vCPU_hours": 2.8, "longest_run": "Our DFT code, r²SCAN0 single point (12 atoms, 36 k-points, spin-polarised): 4.8 min on 16 vCPUs (Intel Xeon)"}, {"method": "r²SCANh", "program": "our DFT code", "values": {"formation energy": -2.871}, "minus_measured": {"formation energy": -0.174}, "volume_above_measured_percent": 0.0, "magnetic_order": "antiferromagnetic, undecided", "vCPU_hours": 2.0, "longest_run": "Our DFT code, r²SCANh relaxation (6 atoms, 72 k-points, spin-polarised, 8 steps): 77 s on 16 vCPUs (Intel Xeon)"}], "the RPA": [{"method": "RPA", "program": "VASP 6.6.1", "structure_from": "r²SCAN+U", "magnetic_order_of_its_ground_state": "ferromagnetic", "qualified_as": {"formation energy": "from antiferromagnetic bcc Cr and F₂ molecules"}, "uncertainty_of_the_calculation": {"formation energy": 0.05, "cohesive energy": 0.07}, "notes": ["In our tests on six magnetic compounds with O, S or F and no f element, VASP's RPA missed the measured formation enthalpies by 0.05 eV per atom on average (r²SCAN by 0.08), and bound NiO 0.12 too weakly.", "The RPA's orbitals, r²SCAN's and not PBEsol's, were chosen here partly because they matched measured energies and volumes slightly better, in tests that may have included this crystal."], "values": {"formation energy": -2.6, "cohesive energy": 4.29}, "minus_measured": {"formation energy": 0.1, "cohesive energy": -0.33}}]}, "without_a_value": [{"methods": ["AM05 in VASP"], "why": "It ran, and gave no value of this that we count. Its report says: Elemental F couldn't be calculated in AM05, so there is no formation energy."}, {"methods": ["AFQMC on cohesion"], "why": "Our set-up doesn't run it: As it's set up here, AFQMC walks closed shells at one k-point, so it takes only an insulator without moments, and this crystal isn't one."}, {"methods": ["diffusion Monte Carlo on cohesion"], "why": "Our set-up doesn't run it: As it's set up here, diffusion Monte Carlo takes only an insulator without moments, and this crystal isn't one."}], "notes_on_the_results": {"notes_on_several_methods": [{"methods": ["PBE+D3", "revPBE+D3", "r²SCAN+D3", "HSE06+D3"], "note": "D3's coefficients change steeply with this crystal's size, which may have given it a false cell, energy, modulus or magnetic order."}]}}